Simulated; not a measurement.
{"formula": "BaHgS2", "space_group": "Pmc2_1", "property": "cell", "units": {"volume": "Å³ per atom", "a": "Å", "b": "Å", "c": "Å"}, "notes": ["The measured volume is a single paper's, mostly at room temperature, and other papers' can differ from it by 1 or 2%.", "A calculated cell leaves out zero-point and thermal expansion, unless its method names them.", "The starting structure is a measured one from the Crystallography Open Database, with 16 atoms in the primitive cell.", "A method without structure_from relaxed the crystal itself. Its time sums all of its runs on this crystal, with any search of magnetic orders. A method with structure_from starts from that ground state, whose runs its time leaves out, and so does one with relaxed_again_from, which then relaxes the crystal by its own method. Runs on elements and free atoms, which many crystals share, are mostly left out too. Machines differ, so like runs' times can differ severalfold. K-points are counted before symmetry."], "measured": [{"quantity": "volume", "value": 27.86, "conditions": "at an unlisted temperature", "source": "Wu et al., Inorganic Chemistry, 2015; COD 4342638"}, {"quantity": "a", "value": 4.217, "conditions": "at an unlisted temperature", "source": "Wu et al., Inorganic Chemistry, 2015; COD 4342638"}, {"quantity": "b", "value": 14.409, "conditions": "at an unlisted temperature", "source": "Wu et al., Inorganic Chemistry, 2015; COD 4342638"}, {"quantity": "c", "value": 7.335, "conditions": "at an unlisted temperature", "source": "Wu et al., Inorganic Chemistry, 2015; COD 4342638"}], "calculated": {"the local density approximation": [{"method": "LDA", "program": "our DFT code", "values": {"volume": 26.13, "a": 4.151, "b": 14.031, "c": 7.178}, "minus_measured": {"volume": -1.73, "a": -0.066, "b": -0.378, "c": -0.157}, "volume_above_measured_percent": -6.2, "vCPU_hours": 0.11, "longest_run": "Our DFT code, LDA single point with band energies (16 atoms, 24 k-points, bands at 44 k-points): 21 s on 4 vCPUs (AMD EPYC)"}], "GGAs": [{"method": "AM05", "program": "VASP 6.6.1", "values": {"volume": 27.68, "a": 4.22, "b": 14.327, "c": 7.325}, "minus_measured": {"volume": -0.18, "a": 0.003, "b": -0.082, "c": -0.01}, "volume_above_measured_percent": -0.6}, {"method": "BLYP", "program": "our DFT code", "values": {"volume": 31.06, "a": 4.361, "b": 14.977, "c": 7.61}, "minus_measured": {"volume": 3.2, "a": 0.144, "b": 0.568, "c": 0.275}, "volume_above_measured_percent": 11.5, "vCPU_hours": 0.12, "longest_run": "Our DFT code, BLYP single point with band energies (16 atoms, 24 k-points, bands at 44 k-points): 25 s on 4 vCPUs (AMD EPYC)"}, {"method": "PBE", "program": "VASP 6.6.1", "values": {"volume": 28.92, "a": 4.272, "b": 14.57, "c": 7.433}, "minus_measured": {"volume": 1.06, "a": 0.055, "b": 0.161, "c": 0.098}, "volume_above_measured_percent": 3.8}, {"method": "PBE", "program": "our DFT code", "values": {"volume": 28.91, "a": 4.269, "b": 14.577, "c": 7.435}, "minus_measured": {"volume": 1.05, "a": 0.052, "b": 0.168, "c": 0.1}, "volume_above_measured_percent": 3.8, "vCPU_hours": 0.11, "longest_run": "Our DFT code, PBE single point with band energies (16 atoms, 24 k-points, bands at 44 k-points): 25 s on 4 vCPUs (AMD EPYC)"}, {"method": "PBEsol", "program": "our DFT code", "values": {"volume": 27.1, "a": 4.195, "b": 14.224, "c": 7.268}, "minus_measured": {"volume": -0.76, "a": -0.022, "b": -0.185, "c": -0.067}, "volume_above_measured_percent": -2.7, "vCPU_hours": 0.12, "longest_run": "Our DFT code, PBEsol single point with band energies (16 atoms, 24 k-points, bands at 46 k-points): 24 s on 4 vCPUs (AMD EPYC)"}, {"method": "PBEsol", "program": "VASP 6.6.1", "values": {"volume": 27.12, "a": 4.199, "b": 14.219, "c": 7.269}, "minus_measured": {"volume": -0.74, "a": -0.018, "b": -0.19, "c": -0.066}, "volume_above_measured_percent": -2.6}, {"method": "revPBE", "program": "our DFT code", "values": {"volume": 30.12, "a": 4.32, "b": 14.803, "c": 7.535}, "minus_measured": {"volume": 2.26, "a": 0.103, "b": 0.394, "c": 0.2}, "volume_above_measured_percent": 8.1, "vCPU_hours": 0.12, "longest_run": "Our DFT code, revPBE single point with band energies (16 atoms, 24 k-points, bands at 44 k-points): 26 s on 4 vCPUs (AMD EPYC)"}, {"method": "RPBE", "program": "our DFT code", "values": {"volume": 30.57, "a": 4.34, "b": 14.882, "c": 7.573}, "minus_measured": {"volume": 2.71, "a": 0.123, "b": 0.473, "c": 0.238}, "volume_above_measured_percent": 9.7, "vCPU_hours": 0.12, "longest_run": "Our DFT code, RPBE single point with band energies (16 atoms, 24 k-points, bands at 44 k-points): 26 s on 4 vCPUs (AMD EPYC)"}], "GGAs with dispersion forces": [{"method": "BEEF-vdW", "program": "VASP 6.6.1", "values": {"volume": 29.53, "a": 4.293, "b": 14.702, "c": 7.487}, "minus_measured": {"volume": 1.67, "a": 0.076, "b": 0.293, "c": 0.152}, "volume_above_measured_percent": 6.0}, {"method": "optB86b-vdW", "program": "VASP 6.6.1", "values": {"volume": 27.72, "a": 4.215, "b": 14.362, "c": 7.326}, "minus_measured": {"volume": -0.14, "a": -0.002, "b": -0.047, "c": -0.009}, "volume_above_measured_percent": -0.5}, {"method": "optB88-vdW", "program": "VASP 6.6.1", "values": {"volume": 28.23, "a": 4.235, "b": 14.468, "c": 7.373}, "minus_measured": {"volume": 0.37, "a": 0.018, "b": 0.059, "c": 0.038}, "volume_above_measured_percent": 1.4}, {"method": "PBE+D3", "program": "our DFT code", "values": {"volume": 27.58, "a": 4.203, "b": 14.342, "c": 7.32}, "minus_measured": {"volume": -0.28, "a": -0.014, "b": -0.067, "c": -0.015}, "volume_above_measured_percent": -1.0, "vCPU_hours": 0.11, "longest_run": "Our DFT code, PBE+D3 single point with band energies (16 atoms, 24 k-points, bands at 44 k-points): 24 s on 4 vCPUs (AMD EPYC)"}, {"method": "rev-vdW-DF2", "program": "VASP 6.6.1", "values": {"volume": 27.86, "a": 4.222, "b": 14.387, "c": 7.337}, "minus_measured": {"volume": 0.0, "a": 0.005, "b": -0.022, "c": 0.002}, "volume_above_measured_percent": 0.0}, {"method": "revPBE+D3", "program": "our DFT code", "values": {"volume": 27.44, "a": 4.188, "b": 14.342, "c": 7.309}, "minus_measured": {"volume": -0.42, "a": -0.029, "b": -0.067, "c": -0.026}, "volume_above_measured_percent": -1.5, "vCPU_hours": 0.12, "longest_run": "Our DFT code, revPBE+D3 single point with band energies (16 atoms, 24 k-points, bands at 44 k-points): 24 s on 4 vCPUs (AMD EPYC)"}, {"method": "rVV10", "program": "VASP 6.6.1", "values": {"volume": 28.63, "a": 4.257, "b": 14.534, "c": 7.403}, "minus_measured": {"volume": 0.77, "a": 0.04, "b": 0.125, "c": 0.068}, "volume_above_measured_percent": 2.8}, {"method": "vdW-DF-cx", "program": "VASP 6.6.1", "values": {"volume": 27.27, "a": 4.198, "b": 14.271, "c": 7.284}, "minus_measured": {"volume": -0.59, "a": -0.019, "b": -0.138, "c": -0.051}, "volume_above_measured_percent": -2.1}, {"method": "vdW-DF2", "program": "VASP 6.6.1", "values": {"volume": 30.94, "a": 4.353, "b": 14.956, "c": 7.604}, "minus_measured": {"volume": 3.08, "a": 0.136, "b": 0.547, "c": 0.269}, "volume_above_measured_percent": 11.1}, {"method": "vdW-DF3-opt2", "program": "VASP 6.6.1", "values": {"volume": 27.65, "a": 4.213, "b": 14.348, "c": 7.318}, "minus_measured": {"volume": -0.21, "a": -0.004, "b": -0.061, "c": -0.017}, "volume_above_measured_percent": -0.7}], "meta-GGAs": [{"method": "LAK", "program": "VASP 6.6.1", "values": {"volume": 29.7, "a": 4.292, "b": 14.753, "c": 7.504}, "minus_measured": {"volume": 1.84, "a": 0.075, "b": 0.344, "c": 0.169}, "volume_above_measured_percent": 6.6}, {"method": "MS2", "program": "VASP 6.6.1", "values": {"volume": 28.1, "a": 4.247, "b": 14.386, "c": 7.358}, "minus_measured": {"volume": 0.24, "a": 0.03, "b": -0.023, "c": 0.023}, "volume_above_measured_percent": 0.9}, {"method": "revTPSS", "program": "VASP 6.6.1", "values": {"volume": 28.15, "a": 4.254, "b": 14.388, "c": 7.359}, "minus_measured": {"volume": 0.29, "a": 0.037, "b": -0.021, "c": 0.024}, "volume_above_measured_percent": 1.0}, {"method": "r²SCAN", "program": "our DFT code", "values": {"volume": 28.45, "a": 4.249, "b": 14.483, "c": 7.397}, "minus_measured": {"volume": 0.59, "a": 0.032, "b": 0.074, "c": 0.062}, "volume_above_measured_percent": 2.1, "vCPU_hours": 0.23, "longest_run": "Our DFT code, r²SCAN single point (16 atoms, 24 k-points, spin-polarised): 24 s on 4 vCPUs (AMD EPYC)"}, {"method": "r²SCAN", "program": "VASP 6.6.1", "values": {"volume": 28.46, "a": 4.251, "b": 14.477, "c": 7.398}, "minus_measured": {"volume": 0.6, "a": 0.034, "b": 0.068, "c": 0.063}, "volume_above_measured_percent": 2.2}, {"method": "r²SCAN", "program": "ABINIT 10.8.3", "values": {"volume": 28.69, "a": 4.265, "b": 14.508, "c": 7.418}, "minus_measured": {"volume": 0.83, "a": 0.048, "b": 0.099, "c": 0.083}, "volume_above_measured_percent": 3.0}, {"method": "r²SCAN+D3", "program": "our DFT code", "values": {"volume": 27.84, "a": 4.218, "b": 14.378, "c": 7.344}, "minus_measured": {"volume": -0.02, "a": 0.001, "b": -0.031, "c": 0.009}, "volume_above_measured_percent": -0.1, "vCPU_hours": 0.18, "longest_run": "Our DFT code, r²SCAN+D3 single point with band energies (16 atoms, 24 k-points, bands at 8 k-points): 28 s on 4 vCPUs (Intel Xeon)"}, {"method": "r²SCAN+D4", "program": "our DFT code", "values": {"volume": 28.04, "a": 4.229, "b": 14.408, "c": 7.364}, "minus_measured": {"volume": 0.18, "a": 0.012, "b": -0.001, "c": 0.029}, "volume_above_measured_percent": 0.7, "vCPU_hours": 0.17, "longest_run": "Our DFT code, r²SCAN+D4 single point (16 atoms, 84 k-points): 26 s on 4 vCPUs (AMD EPYC)"}, {"method": "r²SCAN+rVV10", "program": "our DFT code", "values": {"volume": 27.78, "a": 4.218, "b": 14.363, "c": 7.337}, "minus_measured": {"volume": -0.08, "a": 0.001, "b": -0.046, "c": 0.002}, "volume_above_measured_percent": -0.3, "vCPU_hours": 0.25, "longest_run": "Our DFT code, r²SCAN+rVV10 single point (16 atoms, 84 k-points): 66 s on 4 vCPUs (Intel Xeon)"}, {"method": "r²SCAN-L", "program": "VASP 6.6.1", "values": {"volume": 28.35, "a": 4.247, "b": 14.461, "c": 7.385}, "minus_measured": {"volume": 0.49, "a": 0.03, "b": 0.052, "c": 0.05}, "volume_above_measured_percent": 1.8}, {"method": "SCAN", "program": "VASP 6.6.1", "values": {"volume": 28.28, "a": 4.238, "b": 14.464, "c": 7.381}, "minus_measured": {"volume": 0.42, "a": 0.021, "b": 0.055, "c": 0.046}, "volume_above_measured_percent": 1.5}], "hybrid functionals": [{"method": "B3LYP", "program": "our DFT code", "values": {"volume": 30.21, "a": 4.316, "b": 14.833, "c": 7.551}, "minus_measured": {"volume": 2.35, "a": 0.099, "b": 0.424, "c": 0.216}, "volume_above_measured_percent": 8.4, "vCPU_hours": 0.93, "longest_run": "Our DFT code, B3LYP relaxation (16 atoms, 18 k-points, 7 steps): 74 s on 16 vCPUs (AMD EPYC)"}, {"method": "HSE06", "program": "our DFT code", "values": {"volume": 28.46, "a": 4.241, "b": 14.502, "c": 7.404}, "minus_measured": {"volume": 0.6, "a": 0.024, "b": 0.093, "c": 0.069}, "volume_above_measured_percent": 2.2, "vCPU_hours": 0.98, "longest_run": "Our DFT code, HSE06 single point with band energies (16 atoms, 32 k-points, bands at 2 k-points): 48 s on 32 vCPUs (Intel Xeon)"}, {"method": "HSE06", "program": "VASP 6.6.1", "values": {"volume": 28.33, "a": 4.236, "b": 14.467, "c": 7.397}, "minus_measured": {"volume": 0.47, "a": 0.019, "b": 0.058, "c": 0.062}, "volume_above_measured_percent": 1.7}, {"method": "HSE06+D3", "program": "our DFT code", "values": {"volume": 26.8, "a": 4.158, "b": 14.212, "c": 7.258}, "minus_measured": {"volume": -1.06, "a": -0.059, "b": -0.197, "c": -0.077}, "volume_above_measured_percent": -3.8, "vCPU_hours": 1.1, "longest_run": "Our DFT code, HSE06+D3 relaxation (16 atoms, 18 k-points, 6 steps): 2.1 min on 16 vCPUs (Intel Xeon)"}, {"method": "HSEsol", "program": "our DFT code", "values": {"volume": 27.27, "a": 4.192, "b": 14.268, "c": 7.294}, "minus_measured": {"volume": -0.59, "a": -0.025, "b": -0.141, "c": -0.041}, "volume_above_measured_percent": -2.1, "vCPU_hours": 2.0, "longest_run": "Our DFT code, HSEsol relaxation (16 atoms, 18 k-points, 5 steps): 4.4 min on 16 vCPUs (AMD EPYC)"}, {"method": "PBE0", "program": "our DFT code", "values": {"volume": 28.43, "a": 4.239, "b": 14.497, "c": 7.401}, "minus_measured": {"volume": 0.57, "a": 0.022, "b": 0.088, "c": 0.066}, "volume_above_measured_percent": 2.0, "vCPU_hours": 0.74, "longest_run": "Our DFT code, PBE0 relaxation (16 atoms, 18 k-points, 6 steps): 62 s on 16 vCPUs (AMD EPYC)"}, {"method": "r²SCAN0", "program": "our DFT code", "values": {"volume": 28.26, "a": 4.231, "b": 14.463, "c": 7.388}, "minus_measured": {"volume": 0.4, "a": 0.014, "b": 0.054, "c": 0.053}, "volume_above_measured_percent": 1.4, "vCPU_hours": 0.81, "longest_run": "Our DFT code, r²SCAN0 relaxation (16 atoms, 18 k-points, 5 steps): 82 s on 16 vCPUs (AMD EPYC)"}, {"method": "r²SCANh", "program": "our DFT code", "values": {"volume": 28.37, "a": 4.242, "b": 14.473, "c": 7.393}, "minus_measured": {"volume": 0.51, "a": 0.025, "b": 0.064, "c": 0.058}, "volume_above_measured_percent": 1.8, "vCPU_hours": 1.3, "longest_run": "Our DFT code, r²SCANh relaxation (16 atoms, 18 k-points, 5 steps): 2.8 min on 16 vCPUs (Intel Xeon)"}]}, "without_a_value": [{"methods": ["OFR2 in VASP"], "why": "Our set-up doesn't run it."}]}